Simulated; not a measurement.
{"formula": "In", "space_group": "I4/mmm", "property": "cell", "units": {"volume": "Å³ per atom", "a": "Å", "c": "Å"}, "notes": ["The measured volume is a single paper's, mostly at room temperature, and other papers' can differ from it by 1 or 2%.", "A calculated cell leaves out zero-point and thermal expansion, unless its method names them.", "The starting structure is a measured one from the Crystallography Open Database, with 1 atom in the primitive cell.", "A method without structure_from relaxed the crystal itself. Its time sums all of its runs on this crystal, with any search of magnetic orders. A method with structure_from starts from that ground state, whose runs its time leaves out, and so does one with relaxed_again_from, which then relaxes the crystal by its own method. Runs on elements and free atoms, which many crystals share, are mostly left out too. Machines differ, so like runs' times can differ severalfold. K-points are counted before symmetry."], "measured": [{"quantity": "volume", "value": 26.14, "conditions": "at an unlisted temperature", "source": "Moshopoulou et al., Acta Crystallographica B, 2006; COD 2100456"}, {"quantity": "a", "value": 3.251, "conditions": "at an unlisted temperature", "source": "Moshopoulou et al., Acta Crystallographica B, 2006; COD 2100456"}, {"quantity": "c", "value": 4.947, "conditions": "at an unlisted temperature", "source": "Moshopoulou et al., Acta Crystallographica B, 2006; COD 2100456"}], "calculated": {"the local density approximation": [{"method": "LDA", "program": "our DFT code", "values": {"volume": 24.58, "a": 3.165, "c": 4.908}, "minus_measured": {"volume": -1.56, "a": -0.086, "c": -0.039}, "volume_above_measured_percent": -6.0, "vCPU_hours": 0.094, "longest_run": "Our DFT code, LDA relaxation (1 atom, 8,100 k-points, 6 steps): 50 s on 4 vCPUs (Intel Xeon)"}], "GGAs": [{"method": "AM05", "program": "VASP 6.6.1", "values": {"volume": 25.59, "a": 3.191, "c": 5.025}, "minus_measured": {"volume": -0.55, "a": -0.06, "c": 0.078}, "volume_above_measured_percent": -2.1}, {"method": "BLYP", "program": "our DFT code", "values": {"volume": 31.0, "a": 3.396, "c": 5.374}, "minus_measured": {"volume": 4.86, "a": 0.145, "c": 0.427}, "volume_above_measured_percent": 18.6, "vCPU_hours": 0.11, "longest_run": "Our DFT code, BLYP relaxation (1 atom, 15×15×15 k-mesh, 9 steps): 36 s on 4 vCPUs (Intel Xeon)"}, {"method": "PBE", "program": "our DFT code", "values": {"volume": 27.51, "a": 3.334, "c": 4.95}, "minus_measured": {"volume": 1.37, "a": 0.083, "c": 0.003}, "volume_above_measured_percent": 5.2, "vCPU_hours": 0.042, "longest_run": "Our DFT code, PBE relaxation (1 atom, 20×20×20 k-mesh, 7 steps): 16 s on 4 vCPUs (AMD EPYC)"}, {"method": "PBEsol", "program": "our DFT code", "values": {"volume": 25.58, "a": 3.179, "c": 5.061}, "minus_measured": {"volume": -0.56, "a": -0.072, "c": 0.114}, "volume_above_measured_percent": -2.2, "vCPU_hours": 0.15, "longest_run": "Our DFT code, PBEsol relaxation (1 atom, 8,192 k-points, 15 steps): 95 s on 4 vCPUs (Intel Xeon)"}, {"method": "revPBE", "program": "our DFT code", "values": {"volume": 28.42, "a": 3.372, "c": 4.999}, "minus_measured": {"volume": 2.28, "a": 0.121, "c": 0.052}, "volume_above_measured_percent": 8.7, "vCPU_hours": 0.073, "longest_run": "Our DFT code, revPBE relaxation (1 atom, 20×20×20 k-mesh, 6 steps): 23 s on 4 vCPUs (Intel Xeon)"}, {"method": "RPBE", "program": "our DFT code", "values": {"volume": 28.79, "a": 3.386, "c": 5.022}, "minus_measured": {"volume": 2.65, "a": 0.135, "c": 0.075}, "volume_above_measured_percent": 10.1, "vCPU_hours": 0.1, "longest_run": "Our DFT code, RPBE relaxation (1 atom, 20×20×20 k-mesh, 9 steps): 66 s on 4 vCPUs (Intel Xeon)"}, {"method": "PBEsol, at 300 K with vibrations, on the crystal relaxed again in that", "program": "Our DFT code; the learned potential PET-OMAD; the learned potential PET-MAD; the learned potential PET-OMat", "relaxed_again_from": "r²SCAN", "calculation": "quasi-harmonic phonons", "notes": ["Learned potentials only chose its wavevectors and screened its stability."], "values": {"volume": 26.24}, "details": {"volume": "and 25.53 without them"}, "minus_measured": {"volume": 0.1}, "vCPU_hours": 1.4, "longest_run": "Our DFT code, PBEsol single point (4 atoms, 2,000 k-points): 56 s on 4 vCPUs (Intel Xeon)"}], "GGAs with dispersion forces": [{"method": "BEEF-vdW", "program": "VASP 6.6.1", "values": {"volume": 28.74}, "minus_measured": {"volume": 2.6}, "volume_above_measured_percent": 9.9}, {"method": "optB86b-vdW", "program": "VASP 6.6.1", "values": {"volume": 26.52, "a": 3.192, "c": 5.207}, "minus_measured": {"volume": 0.38, "a": -0.059, "c": 0.26}, "volume_above_measured_percent": 1.5}, {"method": "optB88-vdW", "program": "VASP 6.6.1", "values": {"volume": 27.57, "a": 3.313, "c": 5.024}, "minus_measured": {"volume": 1.43, "a": 0.062, "c": 0.077}, "volume_above_measured_percent": 5.5}, {"method": "PBE+D3", "program": "our DFT code", "values": {"volume": 26.03}, "minus_measured": {"volume": -0.11}, "volume_above_measured_percent": -0.4, "vCPU_hours": 0.044, "longest_run": "Our DFT code, PBE+D3 relaxation (1 atom, 20×20×20 k-mesh, 9 steps): 19 s on 4 vCPUs (AMD EPYC)"}, {"method": "rev-vdW-DF2", "program": "VASP 6.6.1", "values": {"volume": 26.8, "a": 3.201, "c": 5.231}, "minus_measured": {"volume": 0.66, "a": -0.05, "c": 0.284}, "volume_above_measured_percent": 2.5}, {"method": "revPBE+D3", "program": "our DFT code", "values": {"volume": 25.69}, "minus_measured": {"volume": -0.45}, "volume_above_measured_percent": -1.7, "vCPU_hours": 0.15, "longest_run": "Our DFT code, revPBE+D3 relaxation (1 atom, 20×20×20 k-mesh, 9 steps): 52 s on 4 vCPUs (Intel Xeon)"}, {"method": "rVV10", "program": "VASP 6.6.1", "values": {"volume": 28.27}, "minus_measured": {"volume": 2.13}, "volume_above_measured_percent": 8.2}, {"method": "vdW-DF-cx", "program": "VASP 6.6.1", "values": {"volume": 25.82, "a": 3.199, "c": 5.045}, "minus_measured": {"volume": -0.32, "a": -0.052, "c": 0.098}, "volume_above_measured_percent": -1.2}, {"method": "vdW-DF2", "program": "VASP 6.6.1", "values": {"volume": 32.92, "a": 3.432, "c": 5.589}, "minus_measured": {"volume": 6.78, "a": 0.181, "c": 0.642}, "volume_above_measured_percent": 25.9}, {"method": "vdW-DF3-opt2", "program": "VASP 6.6.1", "values": {"volume": 26.63, "a": 3.194, "c": 5.221}, "minus_measured": {"volume": 0.49, "a": -0.057, "c": 0.274}, "volume_above_measured_percent": 1.8}], "meta-GGAs": [{"method": "LAK", "program": "VASP 6.6.1", "values": {"volume": 29.09, "a": 3.308, "c": 5.316}, "minus_measured": {"volume": 2.95, "a": 0.057, "c": 0.369}, "volume_above_measured_percent": 11.3}, {"method": "MS2", "program": "VASP 6.6.1", "values": {"volume": 25.52, "a": 3.19, "c": 5.017}, "minus_measured": {"volume": -0.62, "a": -0.061, "c": 0.07}, "volume_above_measured_percent": -2.4}, {"method": "revTPSS", "program": "VASP 6.6.1", "values": {"volume": 25.11, "a": 3.171, "c": 4.994}, "minus_measured": {"volume": -1.03, "a": -0.08, "c": 0.047}, "volume_above_measured_percent": -4.0}, {"method": "r²SCAN", "program": "our DFT code", "values": {"volume": 26.3, "a": 3.286, "c": 4.871}, "minus_measured": {"volume": 0.16, "a": 0.035, "c": -0.076}, "volume_above_measured_percent": 0.6, "vCPU_hours": 0.11, "longest_run": "Our DFT code, r²SCAN relaxation (1 atom, 3,456 k-points, 30 steps): 54 s on 4 vCPUs (AMD EPYC)"}, {"method": "r²SCAN", "program": "VASP 6.6.1", "values": {"volume": 26.34, "a": 3.174, "c": 5.23}, "minus_measured": {"volume": 0.2, "a": -0.077, "c": 0.283}, "volume_above_measured_percent": 0.8}, {"method": "r²SCAN+D3", "program": "our DFT code", "values": {"volume": 25.64}, "minus_measured": {"volume": -0.5}, "volume_above_measured_percent": -1.9, "vCPU_hours": 0.3, "longest_run": "Our DFT code, r²SCAN+D3 relaxation (1 atom, 20×20×20 k-mesh, 13 steps): 2.4 min on 4 vCPUs (Intel Xeon)"}, {"method": "r²SCAN+D4", "program": "our DFT code", "values": {"volume": 25.85}, "minus_measured": {"volume": -0.29}, "volume_above_measured_percent": -1.1, "vCPU_hours": 0.24, "longest_run": "Our DFT code, r²SCAN+D4 relaxation (1 atom, 20×20×20 k-mesh, 14 steps): 2.5 min on 4 vCPUs (Intel Xeon)"}, {"method": "r²SCAN+rVV10", "program": "our DFT code", "values": {"volume": 25.65}, "minus_measured": {"volume": -0.49}, "volume_above_measured_percent": -1.9, "vCPU_hours": 0.28, "longest_run": "Our DFT code, r²SCAN+rVV10 relaxation (1 atom, 3,456 k-points, 14 steps): 95 s on 4 vCPUs (Intel Xeon)"}, {"method": "SCAN", "program": "VASP 6.6.1", "values": {"volume": 26.07, "a": 3.157, "c": 5.231}, "minus_measured": {"volume": -0.07, "a": -0.094, "c": 0.284}, "volume_above_measured_percent": -0.3}, {"method": "r²SCAN, at 300 K with vibrations", "program": "Our DFT code; the learned potential PET-OMAD; the learned potential PET-MAD; the learned potential PET-OMat", "structure_from": "r²SCAN", "calculation": "quasi-harmonic phonons", "notes": ["Learned potentials only chose its wavevectors and screened its stability."], "values": {"volume": 27.19}, "details": {"volume": "and 26.30 without them"}, "minus_measured": {"volume": 1.05}, "vCPU_hours": 7.2, "longest_run": "Our DFT code, r²SCAN single point (8 atoms, 144 k-points): 2.0 min on 4 vCPUs (Intel Xeon)"}], "hybrid functionals": [{"method": "B3LYP", "program": "our DFT code", "values": {"volume": 29.41, "a": 3.347, "c": 5.249}, "minus_measured": {"volume": 3.27, "a": 0.096, "c": 0.302}, "volume_above_measured_percent": 12.5, "vCPU_hours": 1.5, "longest_run": "Our DFT code, B3LYP relaxation (1 atom, 12×12×12 k-mesh, 10 steps): 4.1 min on 16 vCPUs (Intel Xeon)"}, {"method": "HSE06", "program": "our DFT code", "values": {"volume": 26.63, "a": 3.313, "c": 4.852}, "minus_measured": {"volume": 0.49, "a": 0.062, "c": -0.095}, "volume_above_measured_percent": 1.9, "vCPU_hours": 1.6, "longest_run": "Our DFT code, HSE06 relaxation (1 atom, 12×12×12 k-mesh, 6 steps): 5.4 min on 16 vCPUs (Intel Xeon)"}, {"method": "HSE06+D3", "program": "our DFT code", "values": {"volume": 24.76}, "minus_measured": {"volume": -1.38}, "volume_above_measured_percent": -5.3, "vCPU_hours": 0.46, "longest_run": "Our DFT code, r²SCAN+rVV10 relaxation (1 atom, 3,456 k-points, 14 steps): 95 s on 4 vCPUs (Intel Xeon)"}, {"method": "HSEsol", "program": "our DFT code", "values": {"volume": 25.42, "a": 3.259, "c": 4.786}, "minus_measured": {"volume": -0.72, "a": 0.008, "c": -0.161}, "volume_above_measured_percent": -2.8, "vCPU_hours": 0.75, "longest_run": "Our DFT code, HSEsol relaxation (1 atom, 12×12×12 k-mesh, 5 steps): 2.4 min on 16 vCPUs (Intel Xeon)"}, {"method": "PBE0", "program": "our DFT code", "values": {"volume": 26.48, "a": 3.296, "c": 4.876}, "minus_measured": {"volume": 0.34, "a": 0.045, "c": -0.071}, "volume_above_measured_percent": 1.3, "vCPU_hours": 0.34, "longest_run": "Our DFT code, r²SCAN relaxation (1 atom, 3,456 k-points, 30 steps): 54 s on 4 vCPUs (AMD EPYC)"}, {"method": "r²SCAN0", "program": "our DFT code", "values": {"volume": 25.89, "a": 3.27, "c": 4.844}, "minus_measured": {"volume": -0.25, "a": 0.019, "c": -0.103}, "volume_above_measured_percent": -1.0, "vCPU_hours": 0.69, "longest_run": "Our DFT code, r²SCAN0 relaxation (1 atom, 12×12×12 k-mesh, 4 steps): 2.2 min on 16 vCPUs (Intel Xeon)"}, {"method": "r²SCANh", "program": "our DFT code", "values": {"volume": 26.08, "a": 3.279, "c": 4.849}, "minus_measured": {"volume": -0.06, "a": 0.028, "c": -0.098}, "volume_above_measured_percent": -0.3, "vCPU_hours": 0.35, "longest_run": "Our DFT code, r²SCANh relaxation (1 atom, 12×12×12 k-mesh, 4 steps): 55 s on 16 vCPUs (AMD EPYC)"}]}, "without_a_value": [{"methods": ["OFR2 in VASP"], "why": "Our set-up doesn't run it."}, {"methods": ["AFQMC on the volume, on r²SCAN in our DFT code"], "why": "Our set-up doesn't run it: As it's set up here, AFQMC walks closed shells at one k-point, so it takes only an insulator without moments, and this crystal isn't one."}], "notes_on_the_results": {"notes_on_several_methods": [{"methods": ["BEEF-vdW", "PBE+D3", "revPBE+D3", "rVV10", "r²SCAN+D3", "r²SCAN+D4", "r²SCAN+rVV10", "HSE06+D3"], "note": "Its relaxed structure has space group Fm-3m."}]}}